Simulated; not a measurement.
{"formula": "Pd2MnSn", "space_group": "Fm-3m", "property": "cell", "units": {"volume": "Å³ per atom", "a": "Å"}, "notes": ["The measured volume is a single paper's, mostly at room temperature, and other papers' can differ from it by 1 or 2%.", "A calculated cell leaves out zero-point and thermal expansion, unless its method names them.", "The starting structure is a measured one from the Crystallography Open Database, with 4 atoms in the primitive cell.", "Each ground state has the lowest of a few collinear magnetic orders, which needn't be the real crystal's.", "A method without structure_from relaxed the crystal itself. Its time sums all of its runs on this crystal, with any search of magnetic orders. A method with structure_from starts from that ground state, whose runs its time leaves out, and so does one with relaxed_again_from, which then relaxes the crystal by its own method. Runs on elements and free atoms, which many crystals share, are mostly left out too. Machines differ, so like runs' times can differ severalfold. K-points are counted before symmetry."], "measured": [{"quantity": "volume", "value": 16.25, "conditions": "at an unlisted temperature", "source": "Physica Status Solidi, Sectio A: Applied Research 3, 959, 1970; COD 1538726"}, {"quantity": "a", "value": 6.383, "conditions": "at an unlisted temperature", "source": "Physica Status Solidi, Sectio A: Applied Research 3, 959, 1970; COD 1538726"}], "calculated": {"learned potentials": [{"method": "MACE-MPA-0 (a learned potential that was trained on PBE), at its own relaxed structure and not DFT's", "program": "UPET 0.3.1; MACE 0.3.16; ASE 3.30", "calculation": "a look by learned potentials", "values": {"volume": 16.52}, "minus_measured": {"volume": 0.27}, "vCPU_hours": 0.46, "longest_run": "The learned potentials MACE-MPA-0, PET-MAD, PET-OMat and PET-OMATPES, relaxation in each (32 atoms): 55 s on 4 vCPUs (AMD EPYC)", "time_is_shared_with": ["PET-OMATPES", "PET-OMat"]}, {"method": "PET-OMat (a learned potential that was trained on PBE), at its own relaxed structure and not DFT's", "program": "UPET 0.3.1; MACE 0.3.16; ASE 3.30", "calculation": "a look by learned potentials", "values": {"volume": 16.56}, "minus_measured": {"volume": 0.31}, "vCPU_hours": 0.46, "longest_run": "The learned potentials MACE-MPA-0, PET-MAD, PET-OMat and PET-OMATPES, relaxation in each (32 atoms): 55 s on 4 vCPUs (AMD EPYC)", "time_is_shared_with": ["PET-OMATPES", "MACE-MPA-0"]}, {"method": "PET-OMATPES (a learned potential that was trained on r²SCAN), at its own relaxed structure and not DFT's", "program": "UPET 0.3.1; MACE 0.3.16; ASE 3.30", "calculation": "a look by learned potentials", "values": {"volume": 16.33}, "minus_measured": {"volume": 0.08}, "vCPU_hours": 0.46, "longest_run": "The learned potentials MACE-MPA-0, PET-MAD, PET-OMat and PET-OMATPES, relaxation in each (32 atoms): 55 s on 4 vCPUs (AMD EPYC)", "time_is_shared_with": ["PET-OMat", "MACE-MPA-0"]}], "the local density approximation": [{"method": "LDA", "program": "our DFT code", "values": {"volume": 15.27, "a": 6.251}, "minus_measured": {"volume": -0.98, "a": -0.132}, "volume_above_measured_percent": -6.1, "magnetic_order": "ferromagnetic", "vCPU_hours": 0.15, "longest_run": "Our DFT code, LDA single point (16 atoms, 128 k-points, spin-polarised, light settings): 26 s on 4 vCPUs (AMD EPYC)"}], "GGAs": [{"method": "AM05", "program": "VASP 6.6.1", "values": {"volume": 15.73, "a": 6.314}, "minus_measured": {"volume": -0.52, "a": -0.069}, "volume_above_measured_percent": -3.2, "magnetic_order": "ferromagnetic"}, {"method": "BLYP", "program": "our DFT code", "values": {"volume": 17.58, "a": 6.552}, "minus_measured": {"volume": 1.33, "a": 0.169}, "volume_above_measured_percent": 8.2, "magnetic_order": "ferromagnetic", "vCPU_hours": 0.21, "longest_run": "Our DFT code, BLYP single point (16 atoms, 128 k-points, spin-polarised, light settings): 25 s on 4 vCPUs (AMD EPYC)"}, {"method": "PBE", "program": "VASP 6.6.1", "values": {"volume": 16.57, "a": 6.424}, "minus_measured": {"volume": 0.32, "a": 0.041}, "volume_above_measured_percent": 1.9, "magnetic_order": "ferromagnetic"}, {"method": "PBE", "program": "our DFT code", "values": {"volume": 16.57, "a": 6.424}, "minus_measured": {"volume": 0.32, "a": 0.041}, "volume_above_measured_percent": 1.9, "magnetic_order": "ferromagnetic", "vCPU_hours": 0.12, "longest_run": "Our DFT code, PBE relaxation (4 atoms, 15×15×15 k-mesh, spin-polarised, 4 steps): 16 s on 4 vCPUs (AMD EPYC)"}, {"method": "PBEsol", "program": "our DFT code", "values": {"volume": 15.78, "a": 6.32}, "minus_measured": {"volume": -0.47, "a": -0.063}, "volume_above_measured_percent": -2.9, "magnetic_order": "ferromagnetic", "vCPU_hours": 0.15, "longest_run": "Our DFT code, PBEsol single point (8 atoms, 256 k-points, spin-polarised, light settings): 17 s on 4 vCPUs (AMD EPYC)"}, {"method": "PBEsol", "program": "VASP 6.6.1", "values": {"volume": 15.78, "a": 6.32}, "minus_measured": {"volume": -0.47, "a": -0.063}, "volume_above_measured_percent": -2.9, "magnetic_order": "ferromagnetic"}, {"method": "revPBE", "program": "our DFT code", "values": {"volume": 16.93, "a": 6.47}, "minus_measured": {"volume": 0.68, "a": 0.087}, "volume_above_measured_percent": 4.2, "magnetic_order": "ferromagnetic", "vCPU_hours": 0.11, "longest_run": "Our DFT code, revPBE single point (16 atoms, 128 k-points, spin-polarised, light settings): 14 s on 4 vCPUs (AMD EPYC)"}, {"method": "RPBE", "program": "our DFT code", "values": {"volume": 17.07, "a": 6.488}, "minus_measured": {"volume": 0.82, "a": 0.105}, "volume_above_measured_percent": 5.0, "magnetic_order": "ferromagnetic", "vCPU_hours": 0.15, "longest_run": "Our DFT code, RPBE single point (16 atoms, 128 k-points, spin-polarised, light settings): 21 s on 4 vCPUs (AMD EPYC)"}], "GGAs with dispersion forces": [{"method": "BEEF-vdW", "program": "VASP 6.6.1", "values": {"volume": 17.04, "a": 6.485}, "minus_measured": {"volume": 0.79, "a": 0.102}, "volume_above_measured_percent": 4.9, "magnetic_order": "ferromagnetic"}, {"method": "optB86b-vdW", "program": "VASP 6.6.1", "values": {"volume": 16.14, "a": 6.368}, "minus_measured": {"volume": -0.11, "a": -0.015}, "volume_above_measured_percent": -0.7, "magnetic_order": "ferromagnetic"}, {"method": "optB88-vdW", "program": "VASP 6.6.1", "values": {"volume": 16.51, "a": 6.416}, "minus_measured": {"volume": 0.26, "a": 0.033}, "volume_above_measured_percent": 1.5, "magnetic_order": "ferromagnetic"}, {"method": "PBE+D3", "program": "our DFT code", "values": {"volume": 15.95, "a": 6.343}, "minus_measured": {"volume": -0.3, "a": -0.04}, "volume_above_measured_percent": -1.9, "magnetic_order": "ferromagnetic", "vCPU_hours": 0.15, "longest_run": "Our DFT code, PBE+D3 relaxation (4 atoms, 15×15×15 k-mesh, spin-polarised, 4 steps): 17 s on 4 vCPUs (AMD EPYC)"}, {"method": "rev-vdW-DF2", "program": "VASP 6.6.1", "values": {"volume": 16.2, "a": 6.376}, "minus_measured": {"volume": -0.05, "a": -0.007}, "volume_above_measured_percent": -0.3, "magnetic_order": "ferromagnetic"}, {"method": "revPBE+D3", "program": "our DFT code", "values": {"volume": 15.73, "a": 6.313}, "minus_measured": {"volume": -0.52, "a": -0.07}, "volume_above_measured_percent": -3.2, "magnetic_order": "ferromagnetic", "vCPU_hours": 0.14, "longest_run": "Our DFT code, revPBE+D3 single point (16 atoms, 128 k-points, spin-polarised, light settings): 21 s on 4 vCPUs (AMD EPYC)"}, {"method": "rVV10", "program": "VASP 6.6.1", "values": {"volume": 16.88, "a": 6.464}, "minus_measured": {"volume": 0.63, "a": 0.081}, "volume_above_measured_percent": 3.8, "magnetic_order": "ferromagnetic"}, {"method": "vdW-DF-cx", "program": "VASP 6.6.1", "values": {"volume": 15.9, "a": 6.337}, "minus_measured": {"volume": -0.35, "a": -0.046}, "volume_above_measured_percent": -2.2, "magnetic_order": "ferromagnetic"}, {"method": "vdW-DF2", "program": "VASP 6.6.1", "values": {"volume": 18.24, "a": 6.633}, "minus_measured": {"volume": 1.99, "a": 0.25}, "volume_above_measured_percent": 12.2, "magnetic_order": "ferromagnetic"}, {"method": "vdW-DF3-opt2", "program": "VASP 6.6.1", "values": {"volume": 16.13, "a": 6.367}, "minus_measured": {"volume": -0.12, "a": -0.016}, "volume_above_measured_percent": -0.7, "magnetic_order": "ferromagnetic"}], "meta-GGAs": [{"method": "LAK", "program": "VASP 6.6.1", "values": {"volume": 17.42, "a": 6.532}, "minus_measured": {"volume": 1.17, "a": 0.149}, "volume_above_measured_percent": 7.2, "magnetic_order": "ferromagnetic"}, {"method": "MS2", "program": "VASP 6.6.1", "notes": ["In our tests on magnetic metals, MS2's runs in VASP on one structure settled in states up to 0.17 eV per atom apart."], "values": {"volume": 16.16, "a": 6.37}, "minus_measured": {"volume": -0.09, "a": -0.013}, "volume_above_measured_percent": -0.6, "magnetic_order": "ferromagnetic"}, {"method": "OFR2", "program": "VASP 6.6.1", "values": {"volume": 15.92, "a": 6.339}, "minus_measured": {"volume": -0.33, "a": -0.044}, "volume_above_measured_percent": -2.1, "magnetic_order": "ferromagnetic"}, {"method": "r²SCAN", "program": "our DFT code", "values": {"volume": 16.3, "a": 6.39}, "minus_measured": {"volume": 0.05, "a": 0.007}, "volume_above_measured_percent": 0.3, "magnetic_order": "ferromagnetic", "vCPU_hours": 0.41, "longest_run": "Our DFT code, r²SCAN single point (16 atoms, 1,024 k-points, spin-polarised): 35 s on 16 vCPUs (AMD EPYC)"}, {"method": "r²SCAN", "program": "VASP 6.6.1", "values": {"volume": 16.35, "a": 6.395}, "minus_measured": {"volume": 0.1, "a": 0.012}, "volume_above_measured_percent": 0.6, "magnetic_order": "ferromagnetic"}, {"method": "r²SCAN", "program": "ABINIT 10.8.3", "values": {"volume": 16.41, "a": 6.403}, "minus_measured": {"volume": 0.16, "a": 0.02}, "volume_above_measured_percent": 1.0, "magnetic_order": "ferromagnetic"}, {"method": "r²SCAN+D3", "program": "our DFT code", "values": {"volume": 16.04, "a": 6.354}, "minus_measured": {"volume": -0.21, "a": -0.029}, "volume_above_measured_percent": -1.3, "magnetic_order": "ferromagnetic", "vCPU_hours": 0.2, "longest_run": "Our DFT code, r²SCAN+D3 single point (16 atoms, 128 k-points, spin-polarised, light settings): 19 s on 4 vCPUs (AMD EPYC)"}, {"method": "r²SCAN+D4", "program": "our DFT code", "values": {"volume": 16.15, "a": 6.37}, "minus_measured": {"volume": -0.1, "a": -0.013}, "volume_above_measured_percent": -0.6, "magnetic_order": "ferromagnetic", "vCPU_hours": 0.48, "longest_run": "Our DFT code, r²SCAN+D4 single point (8 atoms, 864 k-points, spin-polarised): 29 s on 16 vCPUs (Intel Xeon)"}, {"method": "r²SCAN+rVV10", "program": "our DFT code", "values": {"volume": 16.09, "a": 6.362}, "minus_measured": {"volume": -0.16, "a": -0.021}, "volume_above_measured_percent": -1.0, "magnetic_order": "ferromagnetic", "vCPU_hours": 0.34, "longest_run": "Our DFT code, r²SCAN+rVV10 relaxation (8 atoms, 338 k-points, spin-polarised, 5 steps): 29 s on 16 vCPUs (Intel Xeon)"}, {"method": "SCAN", "program": "VASP 6.6.1", "values": {"volume": 16.14, "a": 6.368}, "minus_measured": {"volume": -0.11, "a": -0.015}, "volume_above_measured_percent": -0.7, "magnetic_order": "ferromagnetic"}], "hybrid functionals": [{"method": "B3LYP", "program": "our DFT code", "values": {"volume": 17.4, "a": 6.529}, "minus_measured": {"volume": 1.15, "a": 0.146}, "volume_above_measured_percent": 7.0, "magnetic_order": "ferromagnetic, undecided", "vCPU_hours": 8.2, "longest_run": "Our DFT code, B3LYP relaxation (8 atoms, 256 k-points, spin-polarised, 5 steps): 11 min on 16 vCPUs (AMD EPYC)"}, {"method": "HSE06", "program": "our DFT code", "values": {"volume": 16.56, "a": 6.422}, "minus_measured": {"volume": 0.31, "a": 0.039}, "volume_above_measured_percent": 1.9, "magnetic_order": "ferromagnetic, undecided", "vCPU_hours": 4.2, "longest_run": "Our DFT code, HSE06 relaxation (8 atoms, 256 k-points, spin-polarised, 4 steps): 6.0 min on 16 vCPUs (AMD EPYC)"}, {"method": "HSE06+D3", "program": "our DFT code", "values": {"volume": 15.76, "a": 6.317}, "minus_measured": {"volume": -0.49, "a": -0.066}, "volume_above_measured_percent": -3.1, "magnetic_order": "ferromagnetic, undecided", "vCPU_hours": 6.1, "longest_run": "Our DFT code, HSE06+D3 relaxation (8 atoms, 256 k-points, spin-polarised, 5 steps): 11 min on 16 vCPUs (Intel Xeon)"}, {"method": "HSEsol", "program": "our DFT code", "values": {"volume": 16.04, "a": 6.355}, "minus_measured": {"volume": -0.21, "a": -0.028}, "volume_above_measured_percent": -1.3, "magnetic_order": "ferromagnetic, undecided", "vCPU_hours": 6.3, "longest_run": "Our DFT code, HSEsol relaxation (8 atoms, 256 k-points, spin-polarised, 5 steps): 11 min on 16 vCPUs (AMD EPYC)"}, {"method": "PBE0", "program": "our DFT code", "values": {"volume": 16.58, "a": 6.425}, "minus_measured": {"volume": 0.33, "a": 0.042}, "volume_above_measured_percent": 2.0, "magnetic_order": "ferromagnetic, undecided", "vCPU_hours": 10, "longest_run": "Our DFT code, PBE0 relaxation (8 atoms, 256 k-points, spin-polarised, 4 steps): 17 min on 16 vCPUs (AMD EPYC)"}, {"method": "r²SCAN0", "program": "our DFT code", "values": {"volume": 16.39, "a": 6.401}, "minus_measured": {"volume": 0.14, "a": 0.018}, "volume_above_measured_percent": 0.8, "magnetic_order": "ferromagnetic, undecided", "vCPU_hours": 8.9, "longest_run": "Our DFT code, r²SCAN0 relaxation (8 atoms, 256 k-points, spin-polarised, 4 steps): 15 min on 16 vCPUs (Intel Xeon)"}, {"method": "r²SCANh", "program": "our DFT code", "values": {"volume": 16.36, "a": 6.397}, "minus_measured": {"volume": 0.11, "a": 0.014}, "volume_above_measured_percent": 0.6, "magnetic_order": "ferromagnetic, undecided", "vCPU_hours": 11, "longest_run": "Our DFT code, r²SCANh relaxation (8 atoms, 256 k-points, spin-polarised, 4 steps): 24 min on 16 vCPUs (Intel Xeon)"}]}, "without_a_value": [{"methods": ["PBE+U in our DFT code"], "why": "Our set-up doesn't run it: PBE+U's Hubbard U and elements' energies were fitted to oxides, and don't hold in an alloy."}, {"methods": ["revTPSS in VASP"], "why": "Our set-up doesn't run it."}, {"methods": ["r²SCAN-L in VASP"], "why": "Our set-up doesn't run it."}]}